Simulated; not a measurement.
{"formula": "CeS", "space_group": "Fm-3m", "property": "stiffness", "units": {"bulk modulus": "GPa"}, "notes": ["Crystals usually soften as they warm, so a modulus that is measured at room temperature tends to lie below the true one at 0 K.", "The starting structure is a measured one from the Crystallography Open Database, with 2 atoms in the primitive cell.", "Each ground state has the lowest of a few collinear magnetic orders, which needn't be the real crystal's.", "A method without structure_from relaxed the crystal itself. Its time sums all of its runs on this crystal, with any search of magnetic orders. A method with structure_from starts from that ground state, whose runs its time leaves out, and so does one with relaxed_again_from, which then relaxes the crystal by its own method. Runs on elements and free atoms, which many crystals share, are mostly left out too. Machines differ, so like runs' times can differ severalfold. K-points are counted before symmetry."], "notes_on_several_methods": [{"methods": ["PET-OMat, Reuss's bound at 300 K, on a structure that the potential relaxed and DFT didn't", "BLYP", "PBE", "revPBE", "RPBE", "optB88-vdW", "rev-vdW-DF2", "rVV10", "vdW-DF2", "LAK", "MS2", "r²SCAN", "r²SCAN+D3", "r²SCAN+D4", "r²SCAN+rVV10", "SCAN"], "note": "The ground state's runs didn't search the filling of the open d or f shell, so a state of lower energy, perhaps with a gap, may have been missed."}], "measured": [{"quantity": "bulk modulus", "value": 82, "source": "quoted by Vaitheeswaran et al., arXiv:cond-mat/0701778, 2007"}], "calculated": {"learned potentials": [{"method": "PET-OMat, Reuss's bound at 300 K, on a structure that the potential relaxed and DFT didn't", "program": "the learned potential PET-OMat", "relaxed_again_from": "r²SCAN", "calculation": "quasi-harmonic phonons in a learned potential", "values": {"bulk modulus": 70.1}, "details": {"bulk modulus": "and 75.1 at 0 K without vibrations"}, "minus_measured": {"bulk modulus": -11.9}, "vCPU_hours": 0.036, "longest_run": "The learned potential PET-OMat, relaxation, and quasi-harmonic phonons in supercells (2-atom unit cell): 22 s on 4 vCPUs (AMD EPYC)"}], "the local density approximation": [{"method": "LDA", "program": "our DFT code", "structure_from": "LDA", "calculation": "small strains", "values": {"bulk modulus": 105}, "minus_measured": {"bulk modulus": 23}, "vCPU_hours": 0.062, "longest_run": "Our DFT code, LDA relaxation in a fixed cell for the elastic constants (2 atoms, 21×21×21 k-mesh, 1 step): 10 s on 16 vCPUs (Intel Xeon)"}], "GGAs": [{"method": "AM05", "program": "VASP 6.6.1", "structure_from": "AM05", "calculation": "small strains", "values": {"bulk modulus": 96.8}, "minus_measured": {"bulk modulus": 14.8}}, {"method": "BLYP", "program": "our DFT code", "structure_from": "BLYP", "calculation": "small strains", "magnetic_order_of_its_ground_state": "antiferromagnetic", "values": {"bulk modulus": 62.1}, "minus_measured": {"bulk modulus": -19.9}, "vCPU_hours": 1.4, "longest_run": "Our DFT code, BLYP relaxation in a fixed cell for the elastic constants (4 atoms, 18×18×18 k-mesh, spin-polarised, 1 step): 99 s on 16 vCPUs (Intel Xeon)"}, {"method": "PBE", "program": "our DFT code", "structure_from": "PBE", "calculation": "small strains", "magnetic_order_of_its_ground_state": "antiferromagnetic, undecided", "values": {"bulk modulus": 77.0}, "minus_measured": {"bulk modulus": -5.0}, "vCPU_hours": 0.92, "longest_run": "Our DFT code, PBE relaxation in a fixed cell for the elastic constants (4 atoms, 4,212 k-points, spin-polarised, 1 step): 54 s on 16 vCPUs (AMD EPYC)"}, {"method": "PBEsol", "program": "our DFT code", "structure_from": "PBEsol", "calculation": "small strains", "values": {"bulk modulus": 99.0}, "minus_measured": {"bulk modulus": 17.0}, "vCPU_hours": 0.049, "longest_run": "Our DFT code, PBEsol relaxation in a fixed cell for the elastic constants (2 atoms, 21×21×21 k-mesh, 1 step): 7 s on 16 vCPUs (Intel Xeon)"}, {"method": "revPBE", "program": "our DFT code", "structure_from": "revPBE", "calculation": "small strains", "magnetic_order_of_its_ground_state": "antiferromagnetic", "values": {"bulk modulus": 70.2}, "minus_measured": {"bulk modulus": -11.8}, "vCPU_hours": 1.0, "longest_run": "Our DFT code, revPBE relaxation in a fixed cell for the elastic constants (4 atoms, 4,212 k-points, spin-polarised, 1 step): 88 s on 16 vCPUs (AMD EPYC)"}, {"method": "RPBE", "program": "our DFT code", "structure_from": "RPBE", "calculation": "small strains", "magnetic_order_of_its_ground_state": "antiferromagnetic", "values": {"bulk modulus": 67.3}, "minus_measured": {"bulk modulus": -14.7}, "vCPU_hours": 1.1, "longest_run": "Our DFT code, RPBE relaxation in a fixed cell for the elastic constants (4 atoms, 4,212 k-points, spin-polarised, 1 step): 62 s on 16 vCPUs (AMD EPYC)"}], "GGAs with dispersion forces": [{"method": "optB86b-vdW", "program": "VASP 6.6.1", "structure_from": "optB86b-vdW", "calculation": "small strains", "values": {"bulk modulus": 93.7}, "minus_measured": {"bulk modulus": 11.7}}, {"method": "optB88-vdW", "program": "VASP 6.6.1", "structure_from": "optB88-vdW", "calculation": "small strains", "magnetic_order_of_its_ground_state": "antiferromagnetic", "values": {"bulk modulus": 78.2}, "minus_measured": {"bulk modulus": -3.8}}, {"method": "PBE+D3", "program": "our DFT code", "structure_from": "PBE+D3", "calculation": "small strains", "values": {"bulk modulus": 94.9}, "minus_measured": {"bulk modulus": 12.9}, "vCPU_hours": 0.058, "longest_run": "Our DFT code, PBE+D3 relaxation in a fixed cell for the elastic constants (2 atoms, 21×21×21 k-mesh, 1 step): 7 s on 16 vCPUs (AMD EPYC)"}, {"method": "rev-vdW-DF2", "program": "VASP 6.6.1", "structure_from": "rev-vdW-DF2", "calculation": "small strains", "magnetic_order_of_its_ground_state": "antiferromagnetic", "values": {"bulk modulus": 83.7}, "minus_measured": {"bulk modulus": 1.7}}, {"method": "revPBE+D3", "program": "our DFT code", "structure_from": "revPBE+D3", "calculation": "small strains", "values": {"bulk modulus": 96.3}, "minus_measured": {"bulk modulus": 14.3}, "vCPU_hours": 0.031, "longest_run": "Our DFT code, revPBE+D3 relaxation in a fixed cell for the elastic constants (2 atoms, 21×21×21 k-mesh, 1 step): 4 s on 16 vCPUs (AMD EPYC)"}, {"method": "rVV10", "program": "VASP 6.6.1", "structure_from": "rVV10", "calculation": "small strains", "magnetic_order_of_its_ground_state": "antiferromagnetic", "values": {"bulk modulus": 72.6}, "minus_measured": {"bulk modulus": -9.4}}, {"method": "vdW-DF-cx", "program": "VASP 6.6.1", "structure_from": "vdW-DF-cx", "calculation": "small strains", "values": {"bulk modulus": 97.8}, "minus_measured": {"bulk modulus": 15.8}}, {"method": "vdW-DF2", "program": "VASP 6.6.1", "structure_from": "vdW-DF2", "calculation": "small strains", "magnetic_order_of_its_ground_state": "antiferromagnetic, undecided", "values": {"bulk modulus": 61.3}, "minus_measured": {"bulk modulus": -20.7}}, {"method": "vdW-DF3-opt2", "program": "VASP 6.6.1", "structure_from": "vdW-DF3-opt2", "calculation": "small strains", "values": {"bulk modulus": 94.1}, "minus_measured": {"bulk modulus": 12.1}}], "meta-GGAs": [{"method": "LAK", "program": "VASP 6.6.1", "structure_from": "LAK", "calculation": "small strains", "magnetic_order_of_its_ground_state": "antiferromagnetic", "values": {"bulk modulus": 73.8}, "minus_measured": {"bulk modulus": -8.2}}, {"method": "MS2", "program": "VASP 6.6.1", "structure_from": "MS2", "calculation": "small strains", "magnetic_order_of_its_ground_state": "antiferromagnetic", "notes": ["In our tests on magnetic metals, MS2's runs in VASP on one structure settled in states up to 0.17 eV per atom apart."], "values": {"bulk modulus": 78.0}, "minus_measured": {"bulk modulus": -4.0}}, {"method": "revTPSS", "program": "VASP 6.6.1", "structure_from": "revTPSS", "calculation": "small strains", "values": {"bulk modulus": 93.2}, "minus_measured": {"bulk modulus": 11.2}}, {"method": "r²SCAN", "program": "our DFT code", "structure_from": "r²SCAN", "calculation": "small strains", "magnetic_order_of_its_ground_state": "antiferromagnetic", "values": {"bulk modulus": 75.2}, "minus_measured": {"bulk modulus": -6.8}, "vCPU_hours": 5.0, "longest_run": "Our DFT code, r²SCAN relaxation in a fixed cell for the elastic constants (8 atoms, 12×12×12 k-mesh, spin-polarised, 3 steps): 9.1 min on 16 vCPUs (Intel Xeon)"}, {"method": "r²SCAN", "program": "VASP 6.6.1", "structure_from": "r²SCAN", "calculation": "small strains", "magnetic_order_of_its_ground_state": "antiferromagnetic, undecided", "values": {"bulk modulus": 76.5}, "minus_measured": {"bulk modulus": -5.5}}, {"method": "r²SCAN+D3", "program": "our DFT code", "structure_from": "r²SCAN+D3", "calculation": "small strains", "magnetic_order_of_its_ground_state": "antiferromagnetic", "values": {"bulk modulus": 77.4}, "minus_measured": {"bulk modulus": -4.6}, "vCPU_hours": 4.6, "longest_run": "Our DFT code, r²SCAN+D3 relaxation in a fixed cell for the elastic constants (8 atoms, 12×12×12 k-mesh, spin-polarised, 3 steps): 6.0 min on 16 vCPUs (Intel Xeon)"}, {"method": "r²SCAN+D4", "program": "our DFT code", "structure_from": "r²SCAN+D4", "calculation": "small strains", "magnetic_order_of_its_ground_state": "antiferromagnetic", "values": {"bulk modulus": 76.3}, "minus_measured": {"bulk modulus": -5.7}, "vCPU_hours": 4.6, "longest_run": "Our DFT code, r²SCAN+D4 relaxation in a fixed cell for the elastic constants (8 atoms, 12×12×12 k-mesh, spin-polarised, 3 steps): 5.0 min on 16 vCPUs (AMD EPYC)"}, {"method": "r²SCAN+rVV10", "program": "our DFT code", "structure_from": "r²SCAN+rVV10", "calculation": "small strains", "magnetic_order_of_its_ground_state": "antiferromagnetic", "values": {"bulk modulus": 77.6}, "minus_measured": {"bulk modulus": -4.4}, "vCPU_hours": 2.0, "longest_run": "Our DFT code, r²SCAN+rVV10 relaxation in a fixed cell for the elastic constants (8 atoms, 12×12×12 k-mesh, spin-polarised, 3 steps): 2.5 min on 16 vCPUs (AMD EPYC)"}, {"method": "SCAN", "program": "VASP 6.6.1", "structure_from": "SCAN", "calculation": "small strains", "magnetic_order_of_its_ground_state": "antiferromagnetic, undecided", "values": {"bulk modulus": 74.4}, "minus_measured": {"bulk modulus": -7.6}}]}, "without_a_value": [{"methods": ["AFQMC on the volume, on r²SCAN in our DFT code"], "why": "Our set-up doesn't run it: As it's set up here, AFQMC walks closed shells at one k-point, so it takes only an insulator without moments, and this crystal isn't one."}, {"methods": ["small strains, on BEEF-vdW in VASP"], "why": "It ran, and gave no value of this that we count. Its report says: Stiffness: no reliable result. A strained cell lies 0.5 meV per atom higher than it would if its stress were linear in the strain, so the stresses give no reliable elastic constants. That can happen where a strain lets an open shell's orbitals or spins settle into another state, or where the crystal is near an instability."}, {"methods": ["small strains in HSE06, on HSE06 in our DFT code", "small strains in HSE06, on HSE06+D3 in our DFT code", "small strains in a hybrid, on HSEsol in our DFT code", "small strains in a hybrid, on PBE0 in our DFT code"], "why": "Our set-up doesn't run it: It has no ground state to start from. The electrons did not reach self-consistency."}, {"methods": ["quasi-harmonic phonons (functional: r2SCAN), on r²SCAN in our DFT code", "quasi-harmonic phonons (functional: PBEsol), on r²SCAN in our DFT code"], "why": "It ran, and gave no value of this that we count."}, {"methods": ["quasi-harmonic phonons in a learned potential (potential: PET-MAD), on r²SCAN in our DFT code"]}, {"methods": ["quasi-harmonic phonons in a learned potential (potential: PET-OMAD), on r²SCAN in our DFT code"]}, {"methods": ["small strains in a hybrid, on B3LYP in our DFT code"], "why": "It ran, and gave no value of this that we count. Its report says: There are no reliable elastic constants in B3LYP. A strained cell lies 85.5 meV per atom higher than it would if its stress were linear in the strain, so the stresses give no reliable elastic constants. That can happen where a strain lets an open shell's orbitals or spins settle into another state, or where the crystal is near an instability."}, {"methods": ["small strains in a hybrid, on r²SCANh in our DFT code"], "why": "It ran, and gave no value of this that we count. Its report says: There are no reliable elastic constants in r²SCANh. A cell's moments in r²SCAN differ between the two k-meshes, so it can't correct for the coarse k-mesh."}, {"methods": ["small strains in a hybrid, on r²SCAN0 in our DFT code"], "why": "It gave no result. The electrons did not reach self-consistency."}, {"methods": ["the RPA on the bulk modulus, on r²SCAN in our DFT code"], "why": "Our set-up doesn't run it: As it's set up here, it takes no magnet with little or no gap. In our tests two programs' moduli differed by 10% for Ni and for FePt, and by 20% for Fe. That goes by its ground state in r²SCAN, and not by the real crystal."}, {"methods": ["small strains, on OFR2 in VASP"], "why": "Our set-up doesn't run it: It has no ground state to start from. The electrons settled in another state when the bands were calculated."}]}